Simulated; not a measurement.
{"formula": "LaCoGe3", "space_group": "I4mm", "property": "Sommerfeld coefficient", "units": {"Sommerfeld coefficient": "mJ/(mol K²)"}, "notes": ["A measured coefficient includes the enhancement of the electrons' mass by phonons and by spin fluctuations.", "The measured volume is a single paper's, mostly at room temperature, and other papers' can differ from it by 1 or 2%.", "A value from a ground state's bands leaves out spin–orbit coupling.", "The starting structure is a measured one from the Crystallography Open Database, with 5 atoms in the primitive cell.", "A method without structure_from relaxed the crystal itself. Its time sums all of its runs on this crystal, with any search of magnetic orders. A method with structure_from starts from that ground state, whose runs its time leaves out, and so does one with relaxed_again_from, which then relaxes the crystal by its own method. Runs on elements and free atoms, which many crystals share, are mostly left out too. Machines differ, so like runs' times can differ severalfold. K-points are counted before symmetry."], "measured": [{"quantity": "Sommerfeld coefficient", "value": 4.4, "source": "quoted by Kawai, thesis, 2008"}], "calculated": {"the local density approximation": [{"method": "LDA's bands alone, averaged over about 0.1 eV", "program": "our DFT code", "values": {"Sommerfeld coefficient": 4.37}, "minus_measured": {"Sommerfeld coefficient": -0.03}, "volume_above_measured_percent": -5.5, "magnetic_order": "none", "vCPU_hours": 0.36, "longest_run": "Our DFT code, LDA single point (10 atoms, 256 k-points, spin-polarised, light settings): 73 s on 4 vCPUs (Intel Xeon)"}], "GGAs": [{"method": "AM05's bands alone, averaged over about 0.1 eV", "program": "VASP 6.6.1", "values": {"Sommerfeld coefficient": 4.48}, "minus_measured": {"Sommerfeld coefficient": 0.08}, "volume_above_measured_percent": -3.4, "magnetic_order": "none"}, {"method": "BLYP's bands alone, averaged over about 0.1 eV", "program": "our DFT code", "values": {"Sommerfeld coefficient": 4.89}, "minus_measured": {"Sommerfeld coefficient": 0.49}, "volume_above_measured_percent": 8.4, "magnetic_order": "none", "vCPU_hours": 0.36, "longest_run": "Our DFT code, BLYP single point (10 atoms, 216 k-points, spin-polarised, light settings): 44 s on 4 vCPUs (Intel Xeon)"}, {"method": "PBE's bands alone, averaged over about 0.1 eV", "program": "our DFT code", "values": {"Sommerfeld coefficient": 4.64}, "minus_measured": {"Sommerfeld coefficient": 0.24}, "volume_above_measured_percent": 1.4, "magnetic_order": "none", "vCPU_hours": 0.33, "longest_run": "Our DFT code, PBE single point (10 atoms, 256 k-points, spin-polarised, light settings): 56 s on 4 vCPUs (AMD EPYC)"}, {"method": "PBEsol's bands alone, averaged over about 0.1 eV", "program": "our DFT code", "values": {"Sommerfeld coefficient": 4.44}, "minus_measured": {"Sommerfeld coefficient": 0.04}, "volume_above_measured_percent": -3.0, "magnetic_order": "none", "vCPU_hours": 0.33, "longest_run": "Our DFT code, PBEsol single point (10 atoms, 256 k-points, spin-polarised, light settings): 55 s on 4 vCPUs (AMD EPYC)"}, {"method": "revPBE's bands alone, averaged over about 0.1 eV", "program": "our DFT code", "values": {"Sommerfeld coefficient": 4.7}, "minus_measured": {"Sommerfeld coefficient": 0.3}, "volume_above_measured_percent": 3.2, "magnetic_order": "none", "vCPU_hours": 0.39, "longest_run": "Our DFT code, revPBE single point (10 atoms, 256 k-points, spin-polarised, light settings): 68 s on 4 vCPUs (Intel Xeon)"}, {"method": "RPBE's bands alone, averaged over about 0.1 eV", "program": "our DFT code", "values": {"Sommerfeld coefficient": 4.73}, "minus_measured": {"Sommerfeld coefficient": 0.33}, "volume_above_measured_percent": 3.9, "magnetic_order": "none", "vCPU_hours": 0.39, "longest_run": "Our DFT code, RPBE single point (10 atoms, 256 k-points, spin-polarised, light settings): 84 s on 4 vCPUs (Intel Xeon)"}], "GGAs with dispersion forces": [{"method": "BEEF-vdW's bands alone, averaged over about 0.1 eV", "program": "VASP 6.6.1", "values": {"Sommerfeld coefficient": 4.87}, "minus_measured": {"Sommerfeld coefficient": 0.47}, "volume_above_measured_percent": 2.6, "magnetic_order": "none"}, {"method": "optB86b-vdW's bands alone, averaged over about 0.1 eV", "program": "VASP 6.6.1", "values": {"Sommerfeld coefficient": 4.61}, "minus_measured": {"Sommerfeld coefficient": 0.21}, "volume_above_measured_percent": -0.7, "magnetic_order": "none"}, {"method": "optB88-vdW's bands alone, averaged over about 0.1 eV", "program": "VASP 6.6.1", "values": {"Sommerfeld coefficient": 4.72}, "minus_measured": {"Sommerfeld coefficient": 0.32}, "volume_above_measured_percent": 1.5, "magnetic_order": "none"}, {"method": "PBE+D3's bands alone, averaged over about 0.1 eV", "program": "our DFT code", "values": {"Sommerfeld coefficient": 4.48}, "minus_measured": {"Sommerfeld coefficient": 0.08}, "volume_above_measured_percent": -2.2, "magnetic_order": "none", "vCPU_hours": 0.34, "longest_run": "Our DFT code, PBE+D3 single point (10 atoms, 216 k-points, spin-polarised, light settings): 48 s on 4 vCPUs (Intel Xeon)"}, {"method": "rev-vdW-DF2's bands alone, averaged over about 0.1 eV", "program": "VASP 6.6.1", "values": {"Sommerfeld coefficient": 4.63}, "minus_measured": {"Sommerfeld coefficient": 0.23}, "volume_above_measured_percent": -0.3, "magnetic_order": "none"}, {"method": "revPBE+D3's bands alone, averaged over about 0.1 eV", "program": "our DFT code", "values": {"Sommerfeld coefficient": 4.43}, "minus_measured": {"Sommerfeld coefficient": 0.03}, "volume_above_measured_percent": -3.6, "magnetic_order": "none", "vCPU_hours": 0.31, "longest_run": "Our DFT code, revPBE+D3 single point (10 atoms, 256 k-points, spin-polarised, light settings): 64 s on 4 vCPUs (Intel Xeon)"}, {"method": "rVV10's bands alone, averaged over about 0.1 eV", "program": "VASP 6.6.1", "values": {"Sommerfeld coefficient": 4.88}, "minus_measured": {"Sommerfeld coefficient": 0.48}, "volume_above_measured_percent": 4.7, "magnetic_order": "none"}, {"method": "vdW-DF-cx's bands alone, averaged over about 0.1 eV", "program": "VASP 6.6.1", "values": {"Sommerfeld coefficient": 4.52}, "minus_measured": {"Sommerfeld coefficient": 0.12}, "volume_above_measured_percent": -2.5, "magnetic_order": "none"}, {"method": "vdW-DF2's bands alone, averaged over about 0.1 eV", "program": "VASP 6.6.1", "values": {"Sommerfeld coefficient": 5.02}, "minus_measured": {"Sommerfeld coefficient": 0.62}, "volume_above_measured_percent": 12.8, "magnetic_order": "none"}, {"method": "vdW-DF3-opt2's bands alone, averaged over about 0.1 eV", "program": "VASP 6.6.1", "values": {"Sommerfeld coefficient": 4.61}, "minus_measured": {"Sommerfeld coefficient": 0.21}, "volume_above_measured_percent": -0.7, "magnetic_order": "none"}], "meta-GGAs": [{"method": "LAK's bands alone, averaged over about 0.1 eV", "program": "VASP 6.6.1", "values": {"Sommerfeld coefficient": 4.25}, "minus_measured": {"Sommerfeld coefficient": -0.15}, "volume_above_measured_percent": 3.4, "magnetic_order": "none"}, {"method": "MS2's bands alone, averaged over about 0.1 eV", "program": "VASP 6.6.1", "values": {"Sommerfeld coefficient": 4.18}, "minus_measured": {"Sommerfeld coefficient": -0.22}, "volume_above_measured_percent": -3.3, "magnetic_order": "none"}, {"method": "revTPSS's bands alone, averaged over about 0.1 eV", "program": "VASP 6.6.1", "values": {"Sommerfeld coefficient": 4.47}, "minus_measured": {"Sommerfeld coefficient": 0.07}, "volume_above_measured_percent": -3.0, "magnetic_order": "none"}, {"method": "r²SCAN's bands alone, averaged over about 0.1 eV", "program": "our DFT code", "values": {"Sommerfeld coefficient": 4.14}, "minus_measured": {"Sommerfeld coefficient": -0.26}, "volume_above_measured_percent": -0.5, "magnetic_order": "none", "vCPU_hours": 0.29, "longest_run": "Our DFT code, r²SCAN single point (10 atoms, 216 k-points, spin-polarised, light settings): 30 s on 4 vCPUs (AMD EPYC)"}, {"method": "r²SCAN's bands alone, averaged over about 0.1 eV", "program": "VASP 6.6.1", "values": {"Sommerfeld coefficient": 4.19}, "minus_measured": {"Sommerfeld coefficient": -0.21}, "volume_above_measured_percent": -0.5, "magnetic_order": "none"}, {"method": "r²SCAN+D3's bands alone, averaged over about 0.1 eV", "program": "our DFT code", "values": {"Sommerfeld coefficient": 4.1}, "minus_measured": {"Sommerfeld coefficient": -0.3}, "volume_above_measured_percent": -2.2, "magnetic_order": "none", "vCPU_hours": 0.38, "longest_run": "Our DFT code, r²SCAN+D3 single point (10 atoms, 216 k-points, spin-polarised, light settings): 47 s on 4 vCPUs (AMD EPYC)"}, {"method": "r²SCAN+D4's bands alone, averaged over about 0.1 eV", "program": "our DFT code", "values": {"Sommerfeld coefficient": 4.12}, "minus_measured": {"Sommerfeld coefficient": -0.28}, "volume_above_measured_percent": -1.5, "magnetic_order": "none", "vCPU_hours": 0.44, "longest_run": "Our DFT code, r²SCAN+D4 single point (10 atoms, 216 k-points, spin-polarised, light settings): 59 s on 4 vCPUs (Intel Xeon)"}, {"method": "r²SCAN+rVV10's bands alone, averaged over about 0.1 eV", "program": "our DFT code", "values": {"Sommerfeld coefficient": 4.12}, "minus_measured": {"Sommerfeld coefficient": -0.28}, "volume_above_measured_percent": -1.6, "magnetic_order": "none", "vCPU_hours": 0.24, "longest_run": "Our DFT code, r²SCAN+rVV10 single point (10 atoms, 256 k-points, spin-polarised, light settings): 43 s on 4 vCPUs (Intel Xeon Platinum 8488C)"}]}, "without_a_value": [{"methods": ["SCAN in VASP"], "why": "Our set-up doesn't run it."}, {"methods": ["PBE+U in our DFT code"], "why": "Our set-up doesn't run it: PBE+U's Hubbard U and elements' energies were fitted to oxides, and don't hold in an alloy."}, {"methods": ["OFR2 in VASP"], "why": "Our set-up doesn't run it."}]}